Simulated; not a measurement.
{"formula": "GaSb", "space_group": "F-43m", "property": "formation and cohesive energy", "units": {"formation energy": "eV per atom", "cohesive energy": "eV per atom"}, "notes": ["A measured enthalpy of formation is usually for about 298 K, and from the elements in their standard states. It includes zero-point motion and the heat that the compound and its elements take up from 0 K, which a calculated formation energy leaves out.", "The starting structure is a calculated one from the Materials Project, with 2 atoms in the primitive cell.", "A method without structure_from relaxed the crystal itself. Its time sums all of its runs on this crystal, with any search of magnetic orders. A method with structure_from starts from that ground state, whose runs its time leaves out, and so does one with relaxed_again_from, which then relaxes the crystal by its own method. Runs on elements and free atoms, which many crystals share, are mostly left out too. Machines differ, so like runs' times can differ severalfold. K-points are counted before symmetry."], "measured": [{"quantity": "enthalpy of formation", "value": -0.217, "conditions": "taken here to be of the form with space group F-43m", "source": "quoted by Glasser and Sheppard, Inorganic Chemistry, 2016"}, {"quantity": "cohesive energy", "value": 2.99, "conditions": "as an enthalpy, which we made from the first enthalpy of formation above and the elements' measured enthalpies of atomisation at 298 K", "source": "for the elements, McBride et al., NASA Glenn Coefficients for Calculating Thermodynamic Properties of Individual Species, 2002; Li, A Compendium of Geochemistry, 2000, Table I-2, mostly from the NBS tables of 1982", "remark": "Vibrations, and the free atoms' spin–orbit coupling, usually put such a value below the cohesive energy that is calculated without them, most of all with light or with heavy elements."}], "calculated": {"learned potentials": [{"method": "MACE-MPA-0 (a learned potential that was trained on PBE), at its own relaxed structure and not DFT's", "program": "UPET 0.3.1; MACE 0.3.16; ASE 3.30", "values": {"formation energy": -0.16}, "minus_measured": {"formation energy": 0.057}, "vCPU_hours": 0.12, "longest_run": "The learned potentials MACE-MPA-0, PET-MAD, PET-OMat and PET-OMATPES, relaxation in each (2 atoms): 23 s on 4 vCPUs (AMD EPYC)", "time_is_shared_with": ["PET-MAD", "PET-OMATPES", "PET-OMat"]}, {"method": "PET-MAD (a learned potential that was trained on r²SCAN), at its own relaxed structure and not DFT's", "program": "UPET 0.3.1; MACE 0.3.16; ASE 3.30", "values": {"formation energy": -0.236}, "minus_measured": {"formation energy": -0.019}, "vCPU_hours": 0.12, "longest_run": "The learned potentials MACE-MPA-0, PET-MAD, PET-OMat and PET-OMATPES, relaxation in each (2 atoms): 23 s on 4 vCPUs (AMD EPYC)", "time_is_shared_with": ["PET-OMATPES", "PET-OMat", "MACE-MPA-0"]}, {"method": "PET-OMat (a learned potential that was trained on PBE), at its own relaxed structure and not DFT's", "program": "UPET 0.3.1; MACE 0.3.16; ASE 3.30", "values": {"formation energy": -0.141}, "minus_measured": {"formation energy": 0.076}, "vCPU_hours": 0.12, "longest_run": "The learned potentials MACE-MPA-0, PET-MAD, PET-OMat and PET-OMATPES, relaxation in each (2 atoms): 23 s on 4 vCPUs (AMD EPYC)", "time_is_shared_with": ["PET-MAD", "PET-OMATPES", "MACE-MPA-0"]}, {"method": "PET-OMATPES (a learned potential that was trained on r²SCAN), at its own relaxed structure and not DFT's", "program": "UPET 0.3.1; MACE 0.3.16; ASE 3.30", "values": {"formation energy": -0.236}, "minus_measured": {"formation energy": -0.019}, "vCPU_hours": 0.12, "longest_run": "The learned potentials MACE-MPA-0, PET-MAD, PET-OMat and PET-OMATPES, relaxation in each (2 atoms): 23 s on 4 vCPUs (AMD EPYC)", "time_is_shared_with": ["PET-MAD", "PET-OMat", "MACE-MPA-0"]}], "the local density approximation": [{"method": "LDA", "program": "our DFT code", "notes": ["Its PAW files were made for PBE, and in tests two programs' LDA formation energies typically differed by 0.01 eV per atom, and by 0.02 in oxides."], "values": {"formation energy": -0.127}, "minus_measured": {"formation energy": 0.09}, "vCPU_hours": 0.08, "longest_run": "Our DFT code, LDA relaxation (2 atoms, 12×12×12 k-mesh, 3 steps): 28 s on 4 vCPUs (Intel Xeon)"}], "GGAs": [{"method": "AM05", "program": "VASP 6.6.1", "values": {"formation energy": -0.136}, "minus_measured": {"formation energy": 0.081}}, {"method": "BLYP", "program": "our DFT code", "values": {"formation energy": -0.214}, "minus_measured": {"formation energy": 0.003}, "vCPU_hours": 0.11, "longest_run": "Our DFT code, BLYP relaxation (2 atoms, 12×12×12 k-mesh, 5 steps): 40 s on 4 vCPUs (Intel Xeon)"}, {"method": "PBE", "program": "VASP 6.6.1", "values": {"formation energy": -0.161}, "minus_measured": {"formation energy": 0.056}}, {"method": "PBE", "program": "our DFT code", "values": {"formation energy": -0.164}, "minus_measured": {"formation energy": 0.053}, "vCPU_hours": 0.05, "longest_run": "Our DFT code, PBE relaxation (2 atoms, 12×12×12 k-mesh, 5 steps): 16 s on 4 vCPUs (Intel Xeon)"}, {"method": "PBEsol", "program": "our DFT code", "values": {"formation energy": -0.124}, "minus_measured": {"formation energy": 0.093}, "vCPU_hours": 0.082, "longest_run": "Our DFT code, PBEsol relaxation (2 atoms, 12×12×12 k-mesh, 4 steps): 34 s on 4 vCPUs (Intel Xeon)"}, {"method": "PBEsol", "program": "VASP 6.6.1", "values": {"formation energy": -0.119}, "minus_measured": {"formation energy": 0.098}}, {"method": "revPBE", "program": "our DFT code", "values": {"formation energy": -0.183}, "minus_measured": {"formation energy": 0.034}, "vCPU_hours": 0.099, "longest_run": "Our DFT code, revPBE relaxation (2 atoms, 12×12×12 k-mesh, 5 steps): 47 s on 4 vCPUs (Intel Xeon)"}, {"method": "RPBE", "program": "our DFT code", "values": {"formation energy": -0.192}, "minus_measured": {"formation energy": 0.025}, "vCPU_hours": 0.1, "longest_run": "Our DFT code, RPBE relaxation (2 atoms, 15×15×15 k-mesh, 4 steps): 48 s on 4 vCPUs (Intel Xeon)"}], "GGAs with dispersion forces": [{"method": "BEEF-vdW", "program": "VASP 6.6.1", "values": {"formation energy": -0.176}, "minus_measured": {"formation energy": 0.041}}, {"method": "optB86b-vdW", "program": "VASP 6.6.1", "values": {"formation energy": -0.127}, "minus_measured": {"formation energy": 0.09}}, {"method": "optB88-vdW", "program": "VASP 6.6.1", "values": {"formation energy": -0.151}, "minus_measured": {"formation energy": 0.066}}, {"method": "PBE+D3", "program": "our DFT code", "values": {"formation energy": -0.111}, "minus_measured": {"formation energy": 0.106}, "vCPU_hours": 0.044, "longest_run": "Our DFT code, PBE+D3 relaxation (2 atoms, 12×12×12 k-mesh, 4 steps): 12 s on 4 vCPUs (Intel Xeon)"}, {"method": "rev-vdW-DF2", "program": "VASP 6.6.1", "values": {"formation energy": -0.133}, "minus_measured": {"formation energy": 0.084}}, {"method": "revPBE+D3", "program": "our DFT code", "values": {"formation energy": -0.078}, "minus_measured": {"formation energy": 0.139}, "vCPU_hours": 0.038, "longest_run": "Our DFT code, revPBE+D3 relaxation (2 atoms, 12×12×12 k-mesh, 4 steps): 14 s on 4 vCPUs (Intel Xeon)"}, {"method": "rVV10", "program": "VASP 6.6.1", "values": {"formation energy": -0.137}, "minus_measured": {"formation energy": 0.08}}, {"method": "vdW-DF-cx", "program": "VASP 6.6.1", "values": {"formation energy": -0.108}, "minus_measured": {"formation energy": 0.109}}, {"method": "vdW-DF2", "program": "VASP 6.6.1", "values": {"formation energy": -0.176}, "minus_measured": {"formation energy": 0.041}}, {"method": "vdW-DF3-opt2", "program": "VASP 6.6.1", "values": {"formation energy": -0.129}, "minus_measured": {"formation energy": 0.088}}, {"method": "BEEF-vdW, with its ensemble's spread", "program": "VASP 6.6.1", "relaxed_again_from": "r²SCAN+rVV10", "uncertainty_of_the_calculation": {"formation energy": 0.03}, "values": {"formation energy": -0.176}, "minus_measured": {"formation energy": 0.041}}], "meta-GGAs": [{"method": "LAK", "program": "VASP 6.6.1", "values": {"formation energy": -0.289}, "minus_measured": {"formation energy": -0.072}}, {"method": "MS2", "program": "VASP 6.6.1", "values": {"formation energy": -0.121}, "minus_measured": {"formation energy": 0.096}}, {"method": "OFR2", "program": "VASP 6.6.1", "notes": ["In our tests this functional took one or more elements, which it isn't run on, to energies that seem too low by over 0.1 eV per atom. A compound could do the same."], "values": {"formation energy": -0.182}, "minus_measured": {"formation energy": 0.035}}, {"method": "revTPSS", "program": "VASP 6.6.1", "notes": ["In our tests this functional took one or more elements, which it isn't run on, to energies that seem too low by over 0.1 eV per atom. A compound could do the same."], "values": {"formation energy": -0.096}, "minus_measured": {"formation energy": 0.121}}, {"method": "r²SCAN", "program": "our DFT code", "values": {"formation energy": -0.235, "cohesive energy": 2.93}, "minus_measured": {"formation energy": -0.018, "cohesive energy": -0.06}, "vCPU_hours": 0.033, "longest_run": "Our DFT code, r²SCAN single point (2 atoms, 6×6×6 k-mesh, spin-polarised): 10 s on 4 vCPUs (Intel Xeon)"}, {"method": "r²SCAN", "program": "VASP 6.6.1", "values": {"formation energy": -0.228, "cohesive energy": 2.91}, "minus_measured": {"formation energy": -0.011, "cohesive energy": -0.08}}, {"method": "r²SCAN", "program": "ABINIT 10.8.3", "values": {"formation energy": -0.233}, "minus_measured": {"formation energy": -0.016}}, {"method": "r²SCAN+D3", "program": "our DFT code", "values": {"formation energy": -0.213}, "minus_measured": {"formation energy": 0.004}, "vCPU_hours": 0.031, "longest_run": "Our DFT code, r²SCAN+D3 single point (2 atoms, 6×6×6 k-mesh, spin-polarised): 10 s on 4 vCPUs (Intel Xeon)"}, {"method": "r²SCAN+D4", "program": "our DFT code", "values": {"formation energy": -0.214}, "minus_measured": {"formation energy": 0.003}, "vCPU_hours": 0.028, "longest_run": "Our DFT code, r²SCAN+D4 relaxation (2 atoms, 7×7×7 k-mesh, 4 steps): 9 s on 4 vCPUs (Intel Xeon)"}, {"method": "r²SCAN+rVV10", "program": "our DFT code", "values": {"formation energy": -0.206, "cohesive energy": 3.12}, "minus_measured": {"formation energy": 0.011, "cohesive energy": 0.13}, "vCPU_hours": 0.046, "longest_run": "Our DFT code, r²SCAN+rVV10 single point with band energies (2 atoms, 7×7×7 k-mesh, bands at 83 k-points): 14 s on 4 vCPUs (Intel Xeon)"}, {"method": "r²SCAN-L", "program": "VASP 6.6.1", "notes": ["In our tests this functional took one or more elements, which it isn't run on, to energies that seem too low by over 0.1 eV per atom. A compound could do the same."], "values": {"formation energy": -0.211}, "minus_measured": {"formation energy": 0.006}}, {"method": "SCAN", "program": "VASP 6.6.1", "values": {"formation energy": -0.155}, "minus_measured": {"formation energy": 0.062}}, {"method": "r²SCAN+rVV10, corrected for spin–orbit coupling", "program": "our DFT code", "structure_from": "r²SCAN+rVV10", "spin_orbit_shift_from": {"formation energy": "r²SCAN+rVV10+SOC in our DFT code", "cohesive energy": "r²SCAN+rVV10+SOC in our DFT code"}, "values": {"formation energy": -0.205}, "minus_measured": {"formation energy": 0.012}, "vCPU_hours": 0.021, "longest_run": "Our DFT code, r²SCAN+rVV10+SOC single point with band energies (2 atoms, 6×6×6 k-mesh, with a search for the band edges over many further k-points): 12 s on 4 vCPUs (Intel Xeon)"}, {"method": "r²SCAN, corrected for spin–orbit coupling", "program": "our DFT code", "structure_from": "r²SCAN", "spin_orbit_shift_from": {"formation energy": "r²SCAN+SOC in our DFT code", "cohesive energy": "r²SCAN+SOC in our DFT code"}, "values": {"formation energy": -0.234}, "minus_measured": {"formation energy": -0.017}, "vCPU_hours": 0.021, "longest_run": "Our DFT code, r²SCAN+SOC single point with band energies (2 atoms, 6×6×6 k-mesh, with a search for the band edges over many further k-points): 13 s on 4 vCPUs (Intel Xeon)"}], "hybrid functionals": [{"method": "HSE06", "program": "our DFT code", "values": {"formation energy": -0.252}, "minus_measured": {"formation energy": -0.035}, "vCPU_hours": 0.16, "longest_run": "Our DFT code, HSE06 relaxation (2 atoms, 5×5×5 k-mesh, 4 steps): 17 s on 16 vCPUs (Intel Xeon)"}, {"method": "HSE06", "program": "VASP 6.6.1", "values": {"formation energy": -0.244}, "minus_measured": {"formation energy": -0.027}}, {"method": "HSE06+D3", "program": "our DFT code", "values": {"formation energy": -0.186}, "minus_measured": {"formation energy": 0.031}, "vCPU_hours": 0.15, "longest_run": "Our DFT code, HSE06 single point with band energies (2 atoms, 7×7×7 k-mesh, bands at 4 k-points): 13 s on 16 vCPUs (Intel Xeon)"}, {"method": "HSEsol", "program": "our DFT code", "values": {"formation energy": -0.228}, "minus_measured": {"formation energy": -0.011}, "vCPU_hours": 0.25, "longest_run": "Our DFT code, HSEsol relaxation (2 atoms, 5×5×5 k-mesh, 4 steps): 37 s on 16 vCPUs (Intel Xeon)"}, {"method": "PBE0", "program": "our DFT code", "values": {"formation energy": -0.271}, "minus_measured": {"formation energy": -0.054}, "vCPU_hours": 0.089, "longest_run": "Our DFT code, r²SCAN single point (2 atoms, 6×6×6 k-mesh, spin-polarised): 10 s on 4 vCPUs (Intel Xeon)"}, {"method": "r²SCAN0", "program": "our DFT code", "values": {"formation energy": -0.32}, "minus_measured": {"formation energy": -0.103}, "vCPU_hours": 0.29, "longest_run": "Our DFT code, r²SCAN0 relaxation (2 atoms, 5×5×5 k-mesh, 4 steps): 39 s on 16 vCPUs (Intel Xeon)"}, {"method": "r²SCANh", "program": "our DFT code", "values": {"formation energy": -0.269}, "minus_measured": {"formation energy": -0.052}, "vCPU_hours": 0.18, "longest_run": "Our DFT code, r²SCANh single point with band energies (2 atoms, 7×7×7 k-mesh, bands at 4 k-points): 15 s on 16 vCPUs (Intel Xeon)"}, {"method": "HSE06, corrected for spin–orbit coupling", "program": "our DFT code", "structure_from": "HSE06", "spin_orbit_shift_from": {"formation energy": "r²SCAN+SOC in our DFT code"}, "values": {"formation energy": -0.251}, "minus_measured": {"formation energy": -0.034}, "vCPU_hours": 0.26, "longest_run": "Our DFT code, HSE06+SOC single point with band energies (2 atoms, 6×6×6 k-mesh, bands at 2 k-points): 31 s on 16 vCPUs (Intel Xeon)"}], "the RPA": [{"method": "RPA", "program": "VASP 6.6.1", "structure_from": "r²SCAN+rVV10", "uncertainty_of_the_calculation": {"formation energy": 0.03, "cohesive energy": 0.07}, "notes": ["The RPA's orbitals, r²SCAN's and not PBEsol's, were chosen here partly because they matched measured energies and volumes slightly better, in tests that may have included this crystal."], "values": {"formation energy": -0.24, "cohesive energy": 2.96}, "minus_measured": {"formation energy": -0.02, "cohesive energy": -0.03}}], "quantum Monte Carlo and coupled clusters": [{"method": "AFQMC", "program": "Our DFT code; VASP 6.6.1", "structure_from": "r²SCAN+rVV10", "uncertainty_of_the_calculation": {"cohesive energy": 0.12}, "notes": ["Our DFT code calculated the energy by auxiliary-field quantum Monte Carlo (AFQMC) for the structure that r²SCAN+rVV10 relaxed, in a supercell of 8 atoms at one k-point, with a basis made from PBEsol's orbitals. VASP carried it to the infinite crystal by the random-phase approximation (RPA) on Hartree–Fock orbitals."], "values": {"cohesive energy": 3.11}, "minus_measured": {"cohesive energy": 0.12}}, {"method": "diffusion Monte Carlo", "program": "QMCPACK 4.4.0; Quantum ESPRESSO 7.5", "structure_from": "r²SCAN+rVV10", "uncertainty_of_the_calculation": {"cohesive energy": 0.07}, "notes": ["In our tests, compounds of Ga, Ge, In, Sn, Pb and Bi, whose pseudopotentials have the outer d shell in the core, were bound from 0.5 eV too strongly to 1.2 too weakly for each such atom, so the cohesive energy of GaSb may be off by up to 0.60 eV per atom, beyond its error.", "Spin–orbit coupling, which is left out, lowers the free atoms by about 0.04 eV per atom, by measured or calculated levels, so the cohesive energy of GaSb is too high by up to about that much, here and in a functional alike."], "values": {"cohesive energy": 2.94}, "minus_measured": {"cohesive energy": -0.05}}]}}